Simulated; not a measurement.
{"formula": "PtGe", "space_group": "Pnma", "property": "cell", "units": {"volume": "Å³ per atom", "a": "Å", "b": "Å", "c": "Å"}, "notes": ["The measured volume is a single paper's, mostly at room temperature, and other papers' can differ from it by 1 or 2%.", "A calculated cell leaves out zero-point and thermal expansion, unless its method names them.", "The starting structure is a measured one from the Crystallography Open Database, with 8 atoms in the primitive cell.", "A method without structure_from relaxed the crystal itself. Its time sums all of its runs on this crystal, with any search of magnetic orders. A method with structure_from starts from that ground state, whose runs its time leaves out, and so does one with relaxed_again_from, which then relaxes the crystal by its own method. Runs on elements and free atoms, which many crystals share, are mostly left out too. Machines differ, so like runs' times can differ severalfold. K-points are counted before symmetry."], "measured": [{"quantity": "volume", "value": 16.08, "conditions": "at an unlisted temperature", "source": "Graeber et al., Acta Crystallographica B 29, 1991, 1973; COD 2107071"}, {"quantity": "a", "value": 5.719, "conditions": "at an unlisted temperature", "source": "Graeber et al., Acta Crystallographica B 29, 1991, 1973; COD 2107071"}, {"quantity": "b", "value": 3.697, "conditions": "at an unlisted temperature", "source": "Graeber et al., Acta Crystallographica B 29, 1991, 1973; COD 2107071"}, {"quantity": "c", "value": 6.084, "conditions": "at an unlisted temperature", "source": "Graeber et al., Acta Crystallographica B 29, 1991, 1973; COD 2107071"}], "calculated": {"learned potentials": [{"method": "MACE-MPA-0 (a learned potential that was trained on PBE), at its own relaxed structure and not DFT's", "program": "UPET 0.3.1; MACE 0.3.16; ASE 3.30", "calculation": "a look by learned potentials", "values": {"volume": 16.77}, "minus_measured": {"volume": 0.69}, "vCPU_hours": 0.33, "longest_run": "The learned potentials MACE-MPA-0, PET-MAD, PET-OMat and PET-OMATPES, relaxation in each (40 atoms): 37 s on 4 vCPUs (AMD EPYC)", "time_is_shared_with": ["PET-MAD", "PET-OMATPES", "PET-OMat"]}, {"method": "PET-MAD (a learned potential that was trained on r²SCAN), at its own relaxed structure and not DFT's", "program": "UPET 0.3.1; MACE 0.3.16; ASE 3.30", "calculation": "a look by learned potentials", "values": {"volume": 16.44}, "minus_measured": {"volume": 0.36}, "vCPU_hours": 0.33, "longest_run": "The learned potentials MACE-MPA-0, PET-MAD, PET-OMat and PET-OMATPES, relaxation in each (40 atoms): 37 s on 4 vCPUs (AMD EPYC)", "time_is_shared_with": ["PET-OMATPES", "PET-OMat", "MACE-MPA-0"]}, {"method": "PET-OMat (a learned potential that was trained on PBE), at its own relaxed structure and not DFT's", "program": "UPET 0.3.1; MACE 0.3.16; ASE 3.30", "calculation": "a look by learned potentials", "values": {"volume": 16.83}, "minus_measured": {"volume": 0.75}, "vCPU_hours": 0.33, "longest_run": "The learned potentials MACE-MPA-0, PET-MAD, PET-OMat and PET-OMATPES, relaxation in each (40 atoms): 37 s on 4 vCPUs (AMD EPYC)", "time_is_shared_with": ["PET-MAD", "PET-OMATPES", "MACE-MPA-0"]}, {"method": "PET-OMATPES (a learned potential that was trained on r²SCAN), at its own relaxed structure and not DFT's", "program": "UPET 0.3.1; MACE 0.3.16; ASE 3.30", "calculation": "a look by learned potentials", "values": {"volume": 16.39}, "minus_measured": {"volume": 0.31}, "vCPU_hours": 0.33, "longest_run": "The learned potentials MACE-MPA-0, PET-MAD, PET-OMat and PET-OMATPES, relaxation in each (40 atoms): 37 s on 4 vCPUs (AMD EPYC)", "time_is_shared_with": ["PET-MAD", "PET-OMat", "MACE-MPA-0"]}], "the local density approximation": [{"method": "LDA", "program": "our DFT code", "values": {"volume": 15.84, "a": 5.7, "b": 3.685, "c": 6.035}, "minus_measured": {"volume": -0.24, "a": -0.019, "b": -0.012, "c": -0.049}, "volume_above_measured_percent": -1.5, "vCPU_hours": 0.11, "longest_run": "Our DFT code, LDA single point with band energies (8 atoms, 350 k-points, bands at 310 k-points): 27 s on 4 vCPUs (Intel Xeon)"}], "GGAs": [{"method": "AM05", "program": "VASP 6.6.1", "values": {"volume": 16.07, "a": 5.718, "b": 3.701, "c": 6.076}, "minus_measured": {"volume": -0.01, "a": -0.001, "b": 0.004, "c": -0.008}, "volume_above_measured_percent": 0.0}, {"method": "BLYP", "program": "our DFT code", "values": {"volume": 18.21, "a": 5.996, "b": 3.828, "c": 6.346}, "minus_measured": {"volume": 2.13, "a": 0.277, "b": 0.131, "c": 0.262}, "volume_above_measured_percent": 13.2, "vCPU_hours": 0.17, "longest_run": "Our DFT code, BLYP relaxation (8 atoms, 300 k-points, 8 steps): 29 s on 4 vCPUs (Intel Xeon)"}, {"method": "PBE", "program": "VASP 6.6.1", "values": {"volume": 16.9, "a": 5.82, "b": 3.758, "c": 6.182}, "minus_measured": {"volume": 0.82, "a": 0.101, "b": 0.061, "c": 0.098}, "volume_above_measured_percent": 5.1}, {"method": "PBE", "program": "our DFT code", "values": {"volume": 16.88, "a": 5.829, "b": 3.751, "c": 6.175}, "minus_measured": {"volume": 0.8, "a": 0.11, "b": 0.054, "c": 0.091}, "volume_above_measured_percent": 5.0, "vCPU_hours": 0.23, "longest_run": "Our DFT code, PBE single point (8 atoms, 648 k-points): 23 s on 4 vCPUs (Intel Xeon)"}, {"method": "PBEsol", "program": "our DFT code", "values": {"volume": 16.17, "a": 5.734, "b": 3.711, "c": 6.079}, "minus_measured": {"volume": 0.09, "a": 0.015, "b": 0.014, "c": -0.005}, "volume_above_measured_percent": 0.6, "vCPU_hours": 0.098, "longest_run": "Our DFT code, PBEsol single point with band energies (8 atoms, 350 k-points, bands at 305 k-points): 23 s on 4 vCPUs (Intel Xeon)"}, {"method": "PBEsol", "program": "VASP 6.6.1", "values": {"volume": 16.19, "a": 5.735, "b": 3.71, "c": 6.086}, "minus_measured": {"volume": 0.11, "a": 0.016, "b": 0.013, "c": 0.002}, "volume_above_measured_percent": 0.7}, {"method": "revPBE", "program": "our DFT code", "values": {"volume": 17.12, "a": 5.857, "b": 3.766, "c": 6.207}, "minus_measured": {"volume": 1.04, "a": 0.138, "b": 0.069, "c": 0.123}, "volume_above_measured_percent": 6.4, "vCPU_hours": 0.17, "longest_run": "Our DFT code, revPBE relaxation (8 atoms, 300 k-points, 6 steps): 24 s on 4 vCPUs (Intel Xeon)"}, {"method": "RPBE", "program": "our DFT code", "values": {"volume": 17.21, "a": 5.868, "b": 3.773, "c": 6.22}, "minus_measured": {"volume": 1.13, "a": 0.149, "b": 0.076, "c": 0.136}, "volume_above_measured_percent": 7.1, "vCPU_hours": 0.15, "longest_run": "Our DFT code, RPBE relaxation (8 atoms, 300 k-points, 6 steps): 24 s on 4 vCPUs (Intel Xeon)"}], "GGAs with dispersion forces": [{"method": "BEEF-vdW", "program": "VASP 6.6.1", "values": {"volume": 17.22, "a": 5.885, "b": 3.758, "c": 6.226}, "minus_measured": {"volume": 1.14, "a": 0.166, "b": 0.061, "c": 0.142}, "volume_above_measured_percent": 7.1}, {"method": "optB86b-vdW", "program": "VASP 6.6.1", "values": {"volume": 16.55, "a": 5.795, "b": 3.728, "c": 6.129}, "minus_measured": {"volume": 0.47, "a": 0.076, "b": 0.031, "c": 0.045}, "volume_above_measured_percent": 2.9}, {"method": "optB88-vdW", "program": "VASP 6.6.1", "values": {"volume": 16.99, "a": 5.872, "b": 3.749, "c": 6.173}, "minus_measured": {"volume": 0.91, "a": 0.153, "b": 0.052, "c": 0.089}, "volume_above_measured_percent": 5.7}, {"method": "PBE+D3", "program": "our DFT code", "values": {"volume": 16.29, "a": 5.765, "b": 3.706, "c": 6.098}, "minus_measured": {"volume": 0.21, "a": 0.046, "b": 0.009, "c": 0.014}, "volume_above_measured_percent": 1.3, "vCPU_hours": 0.12, "longest_run": "Our DFT code, PBE+D3 single point with band energies (8 atoms, 350 k-points, bands at 271 k-points): 20 s on 4 vCPUs (Intel Xeon)"}, {"method": "rev-vdW-DF2", "program": "VASP 6.6.1", "values": {"volume": 16.63, "a": 5.804, "b": 3.734, "c": 6.139}, "minus_measured": {"volume": 0.55, "a": 0.085, "b": 0.037, "c": 0.055}, "volume_above_measured_percent": 3.4}, {"method": "revPBE+D3", "program": "our DFT code", "values": {"volume": 15.99, "a": 5.722, "b": 3.686, "c": 6.062}, "minus_measured": {"volume": -0.09, "a": 0.003, "b": -0.011, "c": -0.022}, "volume_above_measured_percent": -0.6, "vCPU_hours": 0.089, "longest_run": "Our DFT code, revPBE+D3 single point with band energies (8 atoms, 350 k-points, bands at 310 k-points): 26 s on 4 vCPUs (Intel Xeon)"}, {"method": "rVV10", "program": "VASP 6.6.1", "values": {"volume": 17.55, "a": 5.918, "b": 3.794, "c": 6.253}, "minus_measured": {"volume": 1.47, "a": 0.199, "b": 0.097, "c": 0.169}, "volume_above_measured_percent": 9.2}, {"method": "vdW-DF-cx", "program": "VASP 6.6.1", "values": {"volume": 16.28, "a": 5.76, "b": 3.711, "c": 6.094}, "minus_measured": {"volume": 0.2, "a": 0.041, "b": 0.014, "c": 0.01}, "volume_above_measured_percent": 1.2}, {"method": "vdW-DF2", "program": "VASP 6.6.1", "values": {"volume": 19.22, "a": 6.102, "b": 3.891, "c": 6.477}, "minus_measured": {"volume": 3.14, "a": 0.383, "b": 0.194, "c": 0.393}, "volume_above_measured_percent": 19.6}, {"method": "vdW-DF3-opt2", "program": "VASP 6.6.1", "values": {"volume": 16.58, "a": 5.799, "b": 3.73, "c": 6.132}, "minus_measured": {"volume": 0.5, "a": 0.08, "b": 0.033, "c": 0.048}, "volume_above_measured_percent": 3.1}], "meta-GGAs": [{"method": "LAK", "program": "VASP 6.6.1", "values": {"volume": 17.14, "a": 5.876, "b": 3.743, "c": 6.233}, "minus_measured": {"volume": 1.06, "a": 0.157, "b": 0.046, "c": 0.149}, "volume_above_measured_percent": 6.6}, {"method": "MS2", "program": "VASP 6.6.1", "values": {"volume": 15.99, "a": 5.712, "b": 3.693, "c": 6.065}, "minus_measured": {"volume": -0.09, "a": -0.007, "b": -0.004, "c": -0.019}, "volume_above_measured_percent": -0.5}, {"method": "OFR2", "program": "VASP 6.6.1", "values": {"volume": 16.22, "a": 5.753, "b": 3.706, "c": 6.085}, "minus_measured": {"volume": 0.14, "a": 0.034, "b": 0.009, "c": 0.001}, "volume_above_measured_percent": 0.9}, {"method": "revTPSS", "program": "VASP 6.6.1", "values": {"volume": 16.07, "a": 5.73, "b": 3.693, "c": 6.074}, "minus_measured": {"volume": -0.01, "a": 0.011, "b": -0.004, "c": -0.01}, "volume_above_measured_percent": -0.1}, {"method": "r²SCAN", "program": "our DFT code", "values": {"volume": 16.42, "a": 5.777, "b": 3.712, "c": 6.125}, "minus_measured": {"volume": 0.34, "a": 0.058, "b": 0.015, "c": 0.041}, "volume_above_measured_percent": 2.1, "vCPU_hours": 0.27, "longest_run": "Our DFT code, r²SCAN single point (8 atoms, 648 k-points): 44 s on 4 vCPUs (Intel Xeon)"}, {"method": "r²SCAN", "program": "VASP 6.6.1", "values": {"volume": 16.43, "a": 5.764, "b": 3.719, "c": 6.131}, "minus_measured": {"volume": 0.35, "a": 0.045, "b": 0.022, "c": 0.047}, "volume_above_measured_percent": 2.2}, {"method": "r²SCAN", "program": "ABINIT 10.8.3", "values": {"volume": 16.51, "a": 5.775, "b": 3.723, "c": 6.142}, "minus_measured": {"volume": 0.43, "a": 0.056, "b": 0.026, "c": 0.058}, "volume_above_measured_percent": 2.7}, {"method": "r²SCAN+D3", "program": "our DFT code", "values": {"volume": 16.15, "a": 5.741, "b": 3.694, "c": 6.094}, "minus_measured": {"volume": 0.07, "a": 0.022, "b": -0.003, "c": 0.01}, "volume_above_measured_percent": 0.5, "vCPU_hours": 0.28, "longest_run": "Our DFT code, r²SCAN+D3 single point with band energies (8 atoms, 350 k-points, bands at 305 k-points): 31 s on 16 vCPUs (Intel Xeon)"}, {"method": "r²SCAN+D4", "program": "our DFT code", "values": {"volume": 16.26, "a": 5.751, "b": 3.702, "c": 6.108}, "minus_measured": {"volume": 0.18, "a": 0.032, "b": 0.005, "c": 0.024}, "volume_above_measured_percent": 1.1, "vCPU_hours": 0.2, "longest_run": "Our DFT code, r²SCAN+D4 single point (8 atoms, 672 k-points): 29 s on 4 vCPUs (Intel Xeon)"}, {"method": "r²SCAN+rVV10", "program": "our DFT code", "values": {"volume": 16.22, "a": 5.748, "b": 3.7, "c": 6.101}, "minus_measured": {"volume": 0.14, "a": 0.029, "b": 0.003, "c": 0.017}, "volume_above_measured_percent": 0.9, "vCPU_hours": 0.22, "longest_run": "Our DFT code, r²SCAN+rVV10 relaxation (8 atoms, 300 k-points, 6 steps): 19 s on 16 vCPUs (Intel Xeon)"}, {"method": "r²SCAN-L", "program": "VASP 6.6.1", "values": {"volume": 16.8, "a": 5.834, "b": 3.741, "c": 6.157}, "minus_measured": {"volume": 0.72, "a": 0.115, "b": 0.044, "c": 0.073}, "volume_above_measured_percent": 4.5}, {"method": "SCAN", "program": "VASP 6.6.1", "values": {"volume": 16.04, "a": 5.719, "b": 3.693, "c": 6.076}, "minus_measured": {"volume": -0.04, "a": 0.0, "b": -0.004, "c": -0.008}, "volume_above_measured_percent": -0.3}], "hybrid functionals": [{"method": "B3LYP", "program": "our DFT code", "values": {"volume": 17.33, "a": 5.929, "b": 3.745, "c": 6.243}, "minus_measured": {"volume": 1.25, "a": 0.21, "b": 0.048, "c": 0.159}, "volume_above_measured_percent": 7.8, "vCPU_hours": 4.2, "longest_run": "Our DFT code, B3LYP relaxation (8 atoms, 108 k-points, 9 steps): 8.9 min on 16 vCPUs (AMD EPYC)"}, {"method": "HSE06", "program": "our DFT code", "values": {"volume": 16.27, "a": 5.793, "b": 3.668, "c": 6.124}, "minus_measured": {"volume": 0.19, "a": 0.074, "b": -0.029, "c": 0.04}, "volume_above_measured_percent": 1.2, "vCPU_hours": 3.1, "longest_run": "Our DFT code, HSE06 single point (8 atoms, 108 k-points, spin-polarised): 5.6 min on 16 vCPUs (Intel Xeon)"}, {"method": "HSE06", "program": "VASP 6.6.1", "values": {"volume": 16.23, "a": 5.993, "b": 3.524, "c": 6.147}, "minus_measured": {"volume": 0.15, "a": 0.274, "b": -0.173, "c": 0.063}, "volume_above_measured_percent": 0.9}, {"method": "HSE06+D3", "program": "our DFT code", "values": {"volume": 15.59, "a": 5.698, "b": 3.628, "c": 6.034}, "minus_measured": {"volume": -0.49, "a": -0.021, "b": -0.069, "c": -0.05}, "volume_above_measured_percent": -3.0, "vCPU_hours": 3.6, "longest_run": "Our DFT code, HSE06+D3 relaxation (8 atoms, 108 k-points, 7 steps): 7.3 min on 16 vCPUs (Intel Xeon)"}, {"method": "HSEsol", "program": "our DFT code", "values": {"volume": 15.87, "a": 5.732, "b": 3.65, "c": 6.068}, "minus_measured": {"volume": -0.21, "a": 0.013, "b": -0.047, "c": -0.016}, "volume_above_measured_percent": -1.3, "vCPU_hours": 4.1, "longest_run": "Our DFT code, HSEsol single point (8 atoms, 108 k-points, spin-polarised): 6.7 min on 16 vCPUs (Intel Xeon)"}, {"method": "PBE0", "program": "our DFT code", "values": {"volume": 16.26, "a": 5.801, "b": 3.661, "c": 6.124}, "minus_measured": {"volume": 0.18, "a": 0.082, "b": -0.036, "c": 0.04}, "volume_above_measured_percent": 1.1, "vCPU_hours": 3.0, "longest_run": "Our DFT code, PBE0 relaxation (8 atoms, 108 k-points, 6 steps): 4.7 min on 16 vCPUs (Intel Xeon)"}, {"method": "r²SCAN0", "program": "our DFT code", "values": {"volume": 16.0, "a": 5.736, "b": 3.666, "c": 6.089}, "minus_measured": {"volume": -0.08, "a": 0.017, "b": -0.031, "c": 0.005}, "volume_above_measured_percent": -0.5, "vCPU_hours": 3.1, "longest_run": "Our DFT code, r²SCAN0 relaxation (8 atoms, 108 k-points, 6 steps): 3.3 min on 16 vCPUs (AMD EPYC)"}, {"method": "r²SCANh", "program": "our DFT code", "values": {"volume": 16.26, "a": 5.79, "b": 3.668, "c": 6.126}, "minus_measured": {"volume": 0.18, "a": 0.071, "b": -0.029, "c": 0.042}, "volume_above_measured_percent": 1.1, "vCPU_hours": 3.3, "longest_run": "Our DFT code, r²SCANh relaxation (8 atoms, 108 k-points, 7 steps): 6.3 min on 16 vCPUs (Intel Xeon)"}]}}